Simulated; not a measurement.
{"formula": "TiBr2", "space_group": "P-3m1", "property": "cell", "units": {"volume": "Å³ per atom", "a": "Å", "c": "Å"}, "notes": ["The measured volume is a single paper's, mostly at room temperature, and other papers' can differ from it by 1 or 2%.", "A calculated cell leaves out zero-point and thermal expansion, unless its method names them.", "The starting structure is a calculated one from the Materials Project, with 3 atoms in the primitive cell.", "The ground states with a U are in r²SCAN+U+rVV10 (U = 1.4 eV on Ti).", "Each ground state has the lowest of a few collinear magnetic orders, which needn't be the real crystal's.", "A method without structure_from relaxed the crystal itself. Its time sums all of its runs on this crystal, with any search of magnetic orders. A method with structure_from starts from that ground state, whose runs its time leaves out, and so does one with relaxed_again_from, which then relaxes the crystal by its own method. Runs on elements and free atoms, which many crystals share, are mostly left out too. Machines differ, so like runs' times can differ severalfold. K-points are counted before symmetry."], "notes_on_several_methods": [{"methods": ["LDA", "PBE", "PBEsol", "optB86b-vdW", "optB88-vdW", "PBE+D3", "rev-vdW-DF2", "rVV10", "vdW-DF-cx", "vdW-DF3-opt2"], "note": "The ground state's runs didn't search the filling of the open d or f shell, so a state of lower energy, perhaps with a gap, may have been missed."}], "caution": "Some of these results are doubtful; see the notes after them.", "measured": [{"quantity": "volume", "value": 24.68, "conditions": "at an unlisted temperature", "source": "Ehrlich et al., Zeitschrift für anorganische und allgemeine Chemie 312, 80, 1961; COD 1535971"}, {"quantity": "a", "value": 3.629, "conditions": "at an unlisted temperature", "source": "Ehrlich et al., Zeitschrift für anorganische und allgemeine Chemie 312, 80, 1961; COD 1535971"}, {"quantity": "c", "value": 6.492, "conditions": "at an unlisted temperature", "source": "Ehrlich et al., Zeitschrift für anorganische und allgemeine Chemie 312, 80, 1961; COD 1535971"}], "calculated": {"the local density approximation": [{"method": "LDA", "program": "our DFT code", "values": {"volume": 21.51, "a": 3.38, "c": 6.525}, "minus_measured": {"volume": -3.17, "a": -0.249, "c": 0.033}, "volume_above_measured_percent": -12.8, "magnetic_order": "ferromagnetic, undecided", "vCPU_hours": 0.29, "longest_run": "Our DFT code, LDA relaxation (3 atoms, 4,000 k-points, spin-polarised, 5 steps): 20 s on 16 vCPUs (Intel Xeon)"}], "GGAs": [{"method": "AM05", "program": "VASP 6.6.1", "caution": "Some of these results are doubtful; see the notes after them.", "values": {"volume": 35.53}, "minus_measured": {"volume": 10.85}, "volume_above_measured_percent": 43.9, "magnetic_order": "none"}, {"method": "BLYP", "program": "our DFT code", "caution": "Some of these results are doubtful; see the notes after them.", "values": {"volume": 54.59}, "minus_measured": {"volume": 29.91}, "volume_above_measured_percent": 121.2, "magnetic_order": "antiferromagnetic, undecided", "vCPU_hours": 0.79, "longest_run": "Our DFT code, BLYP relaxation, unconverged (3 atoms, 576 k-points, spin-polarised, 30 steps): 52 s on 4 vCPUs (AMD EPYC)"}, {"method": "PBE", "program": "VASP 6.6.1", "values": {"volume": 29.18}, "minus_measured": {"volume": 4.5}, "volume_above_measured_percent": 18.2, "magnetic_order": "antiferromagnetic, undecided"}, {"method": "PBE", "program": "our DFT code", "values": {"volume": 29.21}, "minus_measured": {"volume": 4.53}, "volume_above_measured_percent": 18.3, "magnetic_order": "antiferromagnetic, undecided", "vCPU_hours": 1.5, "longest_run": "Our DFT code, PBE relaxation (6 atoms, 1,800 k-points, spin-polarised, 9 steps): 66 s on 16 vCPUs (Intel Xeon)"}, {"method": "PBEsol", "program": "our DFT code", "caution": "Some of these results are doubtful; see the notes after them.", "values": {"volume": 23.64, "a": 3.441, "c": 6.914}, "minus_measured": {"volume": -1.04, "a": -0.188, "c": 0.422}, "volume_above_measured_percent": -4.2, "magnetic_order": "antiferromagnetic", "vCPU_hours": 0.73, "longest_run": "Our DFT code, PBEsol relaxation (6 atoms, 1,800 k-points, spin-polarised, 7 steps): 77 s on 16 vCPUs (Intel Xeon)"}, {"method": "revPBE", "program": "our DFT code", "caution": "Some of these results are doubtful; see the notes after them.", "values": {"volume": 36.09}, "minus_measured": {"volume": 11.41}, "volume_above_measured_percent": 46.2, "magnetic_order": "antiferromagnetic, undecided", "vCPU_hours": 0.6, "longest_run": "Our DFT code, revPBE relaxation (3 atoms, 576 k-points, spin-polarised, 16 steps): 21 s on 4 vCPUs (AMD EPYC)"}, {"method": "RPBE", "program": "our DFT code", "caution": "Some of these results are doubtful; see the notes after them.", "values": {"volume": 33.99, "a": 3.848, "c": 7.953}, "minus_measured": {"volume": 9.31, "a": 0.219, "c": 1.461}, "volume_above_measured_percent": 37.7, "magnetic_order": "antiferromagnetic", "vCPU_hours": 0.38, "longest_run": "Our DFT code, RPBE relaxation (3 atoms, 576 k-points, spin-polarised, 11 steps): 16 s on 4 vCPUs (Intel Xeon)"}], "GGAs with dispersion forces": [{"method": "BEEF-vdW", "program": "VASP 6.6.1", "values": {"volume": 28.64, "a": 3.856, "c": 6.673}, "minus_measured": {"volume": 3.96, "a": 0.227, "c": 0.181}, "volume_above_measured_percent": 16.1, "magnetic_order": "antiferromagnetic, undecided"}, {"method": "optB86b-vdW", "program": "VASP 6.6.1", "values": {"volume": 24.33, "a": 3.603, "c": 6.494}, "minus_measured": {"volume": -0.35, "a": -0.026, "c": 0.002}, "volume_above_measured_percent": -1.4, "magnetic_order": "antiferromagnetic"}, {"method": "optB88-vdW", "program": "VASP 6.6.1", "values": {"volume": 25.03}, "minus_measured": {"volume": 0.35}, "volume_above_measured_percent": 1.4, "magnetic_order": "antiferromagnetic, undecided"}, {"method": "PBE+D3", "program": "our DFT code", "values": {"volume": 23.91, "a": 3.579, "c": 6.464}, "minus_measured": {"volume": -0.77, "a": -0.05, "c": -0.028}, "volume_above_measured_percent": -3.1, "magnetic_order": "antiferromagnetic", "vCPU_hours": 1.5, "longest_run": "Our DFT code, PBE+D3 relaxation (12 atoms, 1,000 k-points, spin-polarised, 2 steps): 55 s on 16 vCPUs (AMD EPYC)"}, {"method": "rev-vdW-DF2", "program": "VASP 6.6.1", "values": {"volume": 24.38, "a": 3.608, "c": 6.49}, "minus_measured": {"volume": -0.3, "a": -0.021, "c": -0.002}, "volume_above_measured_percent": -1.2, "magnetic_order": "antiferromagnetic"}, {"method": "revPBE+D3", "program": "our DFT code", "values": {"volume": 22.22}, "minus_measured": {"volume": -2.46}, "volume_above_measured_percent": -10.0, "magnetic_order": "none", "vCPU_hours": 1.1, "longest_run": "Our DFT code, revPBE+D3 relaxation (12 atoms, 150 k-points, spin-polarised, 14 steps): 64 s on 16 vCPUs (Intel Xeon)", "notes_on_the_results": {"notes": ["Its relaxed structure has space group C2/m."]}}, {"method": "rVV10", "program": "VASP 6.6.1", "values": {"volume": 25.4}, "minus_measured": {"volume": 0.72}, "volume_above_measured_percent": 2.9, "magnetic_order": "antiferromagnetic"}, {"method": "vdW-DF-cx", "program": "VASP 6.6.1", "values": {"volume": 23.85, "a": 3.557, "c": 6.53}, "minus_measured": {"volume": -0.83, "a": -0.072, "c": 0.038}, "volume_above_measured_percent": -3.4, "magnetic_order": "antiferromagnetic"}, {"method": "vdW-DF2", "program": "VASP 6.6.1", "values": {"volume": 28.81, "a": 3.946, "c": 6.411}, "minus_measured": {"volume": 4.13, "a": 0.317, "c": -0.081}, "volume_above_measured_percent": 16.7, "magnetic_order": "antiferromagnetic, undecided"}, {"method": "vdW-DF3-opt2", "program": "VASP 6.6.1", "values": {"volume": 23.92, "a": 3.583, "c": 6.452}, "minus_measured": {"volume": -0.76, "a": -0.046, "c": -0.04}, "volume_above_measured_percent": -3.1, "magnetic_order": "antiferromagnetic"}], "meta-GGAs": [{"method": "LAK", "program": "VASP 6.6.1", "values": {"volume": 28.06, "a": 3.937, "c": 6.27}, "minus_measured": {"volume": 3.38, "a": 0.308, "c": -0.222}, "volume_above_measured_percent": 13.7, "magnetic_order": "antiferromagnetic"}, {"method": "MS2", "program": "VASP 6.6.1", "values": {"volume": 28.72, "a": 3.864, "c": 6.661}, "minus_measured": {"volume": 4.04, "a": 0.235, "c": 0.169}, "volume_above_measured_percent": 16.3, "magnetic_order": "antiferromagnetic, undecided"}, {"method": "revTPSS", "program": "VASP 6.6.1", "caution": "Some of these results are doubtful; see the notes after them.", "values": {"volume": 32.64, "a": 3.744, "c": 8.065}, "minus_measured": {"volume": 7.96, "a": 0.115, "c": 1.573}, "volume_above_measured_percent": 32.3, "magnetic_order": "antiferromagnetic, undecided"}, {"method": "r²SCAN", "program": "our DFT code", "values": {"volume": 27.67, "a": 3.83, "c": 6.534}, "minus_measured": {"volume": 2.99, "a": 0.201, "c": 0.042}, "volume_above_measured_percent": 12.1, "magnetic_order": "antiferromagnetic, undecided", "vCPU_hours": 0.23, "longest_run": "Our DFT code, r²SCAN single point (12 atoms, 48 k-points, spin-polarised, light settings): 14 s on 4 vCPUs (Intel Xeon)"}, {"method": "r²SCAN", "program": "VASP 6.6.1", "values": {"volume": 27.69, "a": 3.832, "c": 6.531}, "minus_measured": {"volume": 3.01, "a": 0.203, "c": 0.039}, "volume_above_measured_percent": 12.2, "magnetic_order": "antiferromagnetic, undecided"}, {"method": "r²SCAN+D3", "program": "our DFT code", "values": {"volume": 25.99, "a": 3.789, "c": 6.271}, "minus_measured": {"volume": 1.31, "a": 0.16, "c": -0.221}, "volume_above_measured_percent": 5.3, "magnetic_order": "antiferromagnetic, undecided", "vCPU_hours": 0.36, "longest_run": "Our DFT code, r²SCAN+D3 single point with band energies (6 atoms, 240 k-points, bands at 215 k-points, spin-polarised): 21 s on 16 vCPUs (Intel Xeon)"}, {"method": "r²SCAN+D4", "program": "our DFT code", "values": {"volume": 26.62, "a": 3.808, "c": 6.361}, "minus_measured": {"volume": 1.94, "a": 0.179, "c": -0.131}, "volume_above_measured_percent": 7.9, "magnetic_order": "antiferromagnetic, undecided", "vCPU_hours": 0.34, "longest_run": "Our DFT code, r²SCAN+D4 single point with band energies (6 atoms, 240 k-points, bands at 215 k-points, spin-polarised): 29 s on 16 vCPUs (Intel Xeon)"}, {"method": "r²SCAN+rVV10", "program": "our DFT code", "values": {"volume": 25.96, "a": 3.786, "c": 6.273}, "minus_measured": {"volume": 1.28, "a": 0.157, "c": -0.219}, "volume_above_measured_percent": 5.2, "magnetic_order": "antiferromagnetic, undecided", "vCPU_hours": 0.46, "longest_run": "Our DFT code, r²SCAN+rVV10 relaxation (3 atoms, 576 k-points, spin-polarised, 9 steps): 23 s on 16 vCPUs (Intel Xeon)"}, {"method": "SCAN", "program": "VASP 6.6.1", "values": {"volume": 27.4, "a": 3.837, "c": 6.446}, "minus_measured": {"volume": 2.72, "a": 0.208, "c": -0.046}, "volume_above_measured_percent": 11.0, "magnetic_order": "antiferromagnetic, undecided"}], "functionals with a Hubbard U": [{"method": "r²SCAN+U+rVV10", "program": "our DFT code", "values": {"volume": 27.2, "a": 3.894, "c": 6.214}, "minus_measured": {"volume": 2.52, "a": 0.265, "c": -0.278}, "volume_above_measured_percent": 10.2, "magnetic_order": "antiferromagnetic", "vCPU_hours": 0.35, "longest_run": "Our DFT code, r²SCAN+U+rVV10 single point (12 atoms, 48 k-points, spin-polarised, light settings): 14 s on 16 vCPUs (Intel Xeon)"}], "hybrid functionals": [{"method": "B3LYP", "program": "our DFT code", "caution": "Some of these results are doubtful; see the notes after them.", "values": {"volume": 47.88}, "minus_measured": {"volume": 23.2}, "volume_above_measured_percent": 94.0, "magnetic_order": "antiferromagnetic, undecided", "vCPU_hours": 5.1, "longest_run": "Our DFT code, B3LYP relaxation (6 atoms, 72 k-points, spin-polarised, 22 steps): 7.8 min on 16 vCPUs (Intel Xeon)"}, {"method": "HSE06", "program": "our DFT code", "values": {"volume": 31.11, "a": 3.892, "c": 7.114}, "minus_measured": {"volume": 6.43, "a": 0.263, "c": 0.622}, "volume_above_measured_percent": 26.1, "magnetic_order": "antiferromagnetic, undecided", "vCPU_hours": 1.7, "longest_run": "Our DFT code, HSE06 single point (6 atoms, 72 k-points, spin-polarised): 96 s on 16 vCPUs (AMD EPYC)"}, {"method": "HSE06+D3", "program": "our DFT code", "values": {"volume": 25.27, "a": 3.792, "c": 6.088}, "minus_measured": {"volume": 0.59, "a": 0.163, "c": -0.404}, "volume_above_measured_percent": 2.4, "magnetic_order": "antiferromagnetic, undecided", "vCPU_hours": 1.5, "longest_run": "Our DFT code, HSE06+D3 single point (6 atoms, 72 k-points, spin-polarised): 69 s on 16 vCPUs (AMD EPYC)"}, {"method": "HSEsol", "program": "our DFT code", "values": {"volume": 27.51, "a": 3.806, "c": 6.578}, "minus_measured": {"volume": 2.83, "a": 0.177, "c": 0.086}, "volume_above_measured_percent": 11.5, "magnetic_order": "antiferromagnetic, undecided", "vCPU_hours": 4.8, "longest_run": "Our DFT code, HSEsol relaxation (6 atoms, 72 k-points, spin-polarised, 6 steps): 7.1 min on 16 vCPUs (AMD EPYC)"}, {"method": "PBE0", "program": "our DFT code", "values": {"volume": 31.19, "a": 3.892, "c": 7.13}, "minus_measured": {"volume": 6.51, "a": 0.263, "c": 0.638}, "volume_above_measured_percent": 26.4, "magnetic_order": "antiferromagnetic, undecided", "vCPU_hours": 2.0, "longest_run": "Our DFT code, PBE0 single point (6 atoms, 72 k-points, spin-polarised): 94 s on 16 vCPUs (AMD EPYC)"}, {"method": "r²SCAN0", "program": "our DFT code", "values": {"volume": 28.65, "a": 3.91, "c": 6.493}, "minus_measured": {"volume": 3.97, "a": 0.281, "c": 0.001}, "volume_above_measured_percent": 16.1, "magnetic_order": "antiferromagnetic, undecided", "vCPU_hours": 2.8, "longest_run": "Our DFT code, r²SCAN0 single point (6 atoms, 72 k-points, spin-polarised): 87 s on 16 vCPUs (AMD EPYC)"}, {"method": "r²SCANh", "program": "our DFT code", "values": {"volume": 28.22, "a": 3.876, "c": 6.507}, "minus_measured": {"volume": 3.54, "a": 0.247, "c": 0.015}, "volume_above_measured_percent": 14.3, "magnetic_order": "antiferromagnetic, undecided", "vCPU_hours": 1.6, "longest_run": "Our DFT code, r²SCANh single point (6 atoms, 72 k-points, spin-polarised): 60 s on 16 vCPUs (AMD EPYC)"}]}, "without_a_value": [{"methods": ["r²SCAN in ABINIT", "r²SCAN-L in VASP"], "why": "It gave no result. The electrons settled in another state when the bands were calculated."}, {"methods": ["OFR2 in VASP"], "why": "It gave no result. The electrons did not reach self-consistency."}, {"methods": ["a look by learned potentials"], "why": "It gave no result. PET-MAD is left out, since it learned from calculations without spin. PET-OMATPES and PET-OMat gave no structure, since the crystal's parts lie further apart than they can feel. MACE-MPA-0 alone isn't relied on, since it can hold a gap open that is too wide. Given the above, the following numbers count as no result, and can be far off. They come from the learned potentials' own relaxations, and not from DFT's. PET-MAD gave a volume of 24.14 Å³ per atom, a formation energy of −1.186 eV per atom and a height of 104 meV per atom above the lowest mixture. PET-OMATPES, which ended with a gap too wide for it to feel across, gave a volume of 30.12 Å³ per atom, a formation energy of −1.351 eV per atom and a height of −3 meV per atom above the lowest mixture. PET-OMat, which ended with a gap too wide for it to feel across, gave a volume of 29.42 Å³ per atom, a formation energy of −1.073 eV per atom and a height of 53 meV per atom above the lowest mixture. MACE-MPA-0 gave a volume of 26.48 Å³ per atom, a formation energy of −1.068 eV per atom and a height of 50 meV per atom above the lowest mixture. In MACE-MPA-0, PET-MAD and PET-OMat, the lowest mixture is 70% Ti₇Br₁₆ (from the Materials Project, space group Pnnm) and 30% Ti₂Br₃ (from OQMD, space group C2/m), by atoms. In PET-OMATPES, it is 96% Ti₇Br₁₆ (from the Materials Project, space group Pnnm) and 4% elemental Ti (space group P6_3/mmc), by atoms."}], "notes_on_the_results": {"notes_on_several_methods": [{"methods": ["AM05", "BLYP", "PBEsol", "RPBE", "revTPSS", "B3LYP"], "note": "Its relaxation moved far from the starting structure, so its bonding may differ from the real crystal's."}, {"methods": ["AM05", "BLYP", "revPBE", "RPBE", "B3LYP"], "note": "Its layers, chains or molecules are all but unbound in this functional, so its volume probably depends on where the relaxation stopped."}, {"methods": ["PBE", "revPBE", "optB88-vdW", "rVV10"], "note": "Its relaxed structure has space group P2/c."}]}}